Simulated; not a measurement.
{"formula": "As2O5", "space_group": "P2_12_12_1", "property": "formation and cohesive energy", "units": {"formation energy": "eV per atom", "cohesive energy": "eV per atom"}, "notes": ["A measured enthalpy of formation is usually for about 298 K, and from the elements in their standard states. It includes zero-point motion and the heat that the compound and its elements take up from 0 K, which a calculated formation energy leaves out.", "The measured volume is a single paper's, mostly at room temperature, and other papers' can differ from it by 1 or 2%.", "The starting structure is a measured one from the Crystallography Open Database, with 28 atoms in the primitive cell.", "A method without structure_from relaxed the crystal itself. Its time sums all of its runs on this crystal, with any search of magnetic orders. A method with structure_from starts from that ground state, whose runs its time leaves out, and so does one with relaxed_again_from, which then relaxes the crystal by its own method. Runs on elements and free atoms, which many crystals share, are mostly left out too. Machines differ, so like runs' times can differ severalfold. K-points are counted before symmetry."], "measured": [{"quantity": "enthalpy of formation", "value": -1.362, "conditions": "at room temperature, taken here to be of the form with space group P2_12_12_1", "source": "quoted by Friedrich et al., arXiv:1811.08952, 2018"}, {"quantity": "cohesive energy", "value": 4.06, "conditions": "as an enthalpy, which we made from the first enthalpy of formation above and the elements' measured enthalpies of atomisation at 298 K", "source": "for the elements, O'Hare et al., Argonne National Laboratory report CONF-880810-2, quoting Berkowitz; Cox et al., CODATA Key Values for Thermodynamics, 1989", "remark": "Vibrations, and the free atoms' spin–orbit coupling, usually put such a value below the cohesive energy that is calculated without them, most of all with light or with heavy elements."}], "calculated": {"learned potentials": [{"method": "MACE-MPA-0 (a learned potential that was trained on PBE), at its own relaxed structure and not DFT's", "program": "UPET 0.3.1; MACE 0.3.16; ASE 3.30", "values": {"formation energy": -0.999}, "minus_measured": {"formation energy": 0.363}, "vCPU_hours": 0.47, "longest_run": "The learned potentials MACE-MPA-0, PET-MAD, PET-OMat and PET-OMATPES, relaxation in each (28 atoms): 65 s on 4 vCPUs (AMD EPYC)", "time_is_shared_with": ["PET-MAD", "PET-OMATPES", "PET-OMat"]}, {"method": "PET-MAD (a learned potential that was trained on r²SCAN), at its own relaxed structure and not DFT's", "program": "UPET 0.3.1; MACE 0.3.16; ASE 3.30", "values": {"formation energy": -1.196}, "minus_measured": {"formation energy": 0.166}, "vCPU_hours": 0.47, "longest_run": "The learned potentials MACE-MPA-0, PET-MAD, PET-OMat and PET-OMATPES, relaxation in each (28 atoms): 65 s on 4 vCPUs (AMD EPYC)", "time_is_shared_with": ["PET-OMATPES", "PET-OMat", "MACE-MPA-0"]}, {"method": "PET-OMat (a learned potential that was trained on PBE), at its own relaxed structure and not DFT's", "program": "UPET 0.3.1; MACE 0.3.16; ASE 3.30", "values": {"formation energy": -1.051}, "minus_measured": {"formation energy": 0.311}, "vCPU_hours": 0.47, "longest_run": "The learned potentials MACE-MPA-0, PET-MAD, PET-OMat and PET-OMATPES, relaxation in each (28 atoms): 65 s on 4 vCPUs (AMD EPYC)", "time_is_shared_with": ["PET-MAD", "PET-OMATPES", "MACE-MPA-0"]}, {"method": "PET-OMATPES (a learned potential that was trained on r²SCAN), at its own relaxed structure and not DFT's", "program": "UPET 0.3.1; MACE 0.3.16; ASE 3.30", "values": {"formation energy": -1.193}, "minus_measured": {"formation energy": 0.169}, "vCPU_hours": 0.47, "longest_run": "The learned potentials MACE-MPA-0, PET-MAD, PET-OMat and PET-OMATPES, relaxation in each (28 atoms): 65 s on 4 vCPUs (AMD EPYC)", "time_is_shared_with": ["PET-MAD", "PET-OMat", "MACE-MPA-0"]}], "the local density approximation": [{"method": "LDA", "program": "our DFT code", "notes": ["Its PAW files were made for PBE, and in tests two programs' LDA formation energies typically differed by 0.01 eV per atom, and by 0.02 in oxides."], "values": {"formation energy": -1.399}, "minus_measured": {"formation energy": -0.037}, "volume_above_measured_percent": -1.0, "vCPU_hours": 0.22, "longest_run": "Our DFT code, LDA single point (28 atoms, 45 k-points, spin-polarised): 50 s on 4 vCPUs (AMD EPYC)"}], "GGAs": [{"method": "BLYP", "program": "our DFT code", "values": {"formation energy": -0.956}, "minus_measured": {"formation energy": 0.406}, "volume_above_measured_percent": 10.1, "vCPU_hours": 0.28, "longest_run": "Our DFT code, BLYP relaxation (28 atoms, 24 k-points, 7 steps): 59 s on 4 vCPUs (AMD EPYC)"}, {"method": "PBE", "program": "VASP 6.6.1", "values": {"formation energy": -1.055}, "minus_measured": {"formation energy": 0.307}, "volume_above_measured_percent": 6.0}, {"method": "PBE", "program": "our DFT code", "values": {"formation energy": -1.053}, "minus_measured": {"formation energy": 0.309}, "volume_above_measured_percent": 6.3, "vCPU_hours": 0.31, "longest_run": "Our DFT code, PBE relaxation (28 atoms, 24 k-points, 12 steps): 85 s on 4 vCPUs (AMD EPYC)"}, {"method": "PBEsol", "program": "our DFT code", "values": {"formation energy": -1.165}, "minus_measured": {"formation energy": 0.197}, "volume_above_measured_percent": 2.6, "vCPU_hours": 0.31, "longest_run": "Our DFT code, PBEsol relaxation (28 atoms, 24 k-points, 10 steps): 76 s on 4 vCPUs (AMD EPYC)"}, {"method": "PBEsol", "program": "VASP 6.6.1", "values": {"formation energy": -1.18}, "minus_measured": {"formation energy": 0.182}, "volume_above_measured_percent": 2.2}, {"method": "revPBE", "program": "our DFT code", "values": {"formation energy": -0.892}, "minus_measured": {"formation energy": 0.47}, "volume_above_measured_percent": 8.6, "vCPU_hours": 0.3, "longest_run": "Our DFT code, revPBE relaxation (28 atoms, 24 k-points, 8 steps): 62 s on 4 vCPUs (AMD EPYC)"}, {"method": "RPBE", "program": "our DFT code", "values": {"formation energy": -0.881}, "minus_measured": {"formation energy": 0.481}, "volume_above_measured_percent": 9.3, "vCPU_hours": 0.3, "longest_run": "Our DFT code, RPBE relaxation (28 atoms, 24 k-points, 7 steps): 60 s on 4 vCPUs (AMD EPYC)"}], "GGAs with dispersion forces": [{"method": "BEEF-vdW", "program": "VASP 6.6.1", "values": {"formation energy": -1.01}, "minus_measured": {"formation energy": 0.352}, "volume_above_measured_percent": 6.1}, {"method": "optB86b-vdW", "program": "VASP 6.6.1", "values": {"formation energy": -1.184}, "minus_measured": {"formation energy": 0.178}, "volume_above_measured_percent": 2.7}, {"method": "optB88-vdW", "program": "VASP 6.6.1", "values": {"formation energy": -1.178}, "minus_measured": {"formation energy": 0.184}, "volume_above_measured_percent": 4.0}, {"method": "PBE+D3", "program": "our DFT code", "values": {"formation energy": -1.091}, "minus_measured": {"formation energy": 0.271}, "volume_above_measured_percent": 3.6, "vCPU_hours": 0.33, "longest_run": "Our DFT code, PBE+D3 single point (28 atoms, 108 k-points): 59 s on 4 vCPUs (AMD EPYC)"}, {"method": "rev-vdW-DF2", "program": "VASP 6.6.1", "values": {"formation energy": -1.155}, "minus_measured": {"formation energy": 0.207}, "volume_above_measured_percent": 3.2}, {"method": "revPBE+D3", "program": "our DFT code", "values": {"formation energy": -0.985}, "minus_measured": {"formation energy": 0.377}, "volume_above_measured_percent": 3.2, "vCPU_hours": 0.44, "longest_run": "Our DFT code, revPBE+D3 single point with band energies (28 atoms, 24 k-points, bands at 53 k-points): 57 s on 16 vCPUs (Intel Xeon)"}, {"method": "rVV10", "program": "VASP 6.6.1", "values": {"formation energy": -1.095}, "minus_measured": {"formation energy": 0.267}, "volume_above_measured_percent": 6.3}, {"method": "vdW-DF-cx", "program": "VASP 6.6.1", "values": {"formation energy": -1.167}, "minus_measured": {"formation energy": 0.195}, "volume_above_measured_percent": 2.0}, {"method": "vdW-DF2", "program": "VASP 6.6.1", "values": {"formation energy": -1.0}, "minus_measured": {"formation energy": 0.362}, "volume_above_measured_percent": 12.0}, {"method": "vdW-DF3-opt2", "program": "VASP 6.6.1", "values": {"formation energy": -1.189}, "minus_measured": {"formation energy": 0.173}, "volume_above_measured_percent": 2.7}, {"method": "BEEF-vdW, with its ensemble's spread", "program": "VASP 6.6.1", "relaxed_again_from": "r²SCAN", "uncertainty_of_the_calculation": {"formation energy": 0.13}, "values": {"formation energy": -1.01}, "minus_measured": {"formation energy": 0.352}}], "meta-GGAs": [{"method": "LAK", "program": "VASP 6.6.1", "values": {"formation energy": -1.228}, "minus_measured": {"formation energy": 0.134}, "volume_above_measured_percent": 2.4}, {"method": "MS2", "program": "VASP 6.6.1", "values": {"formation energy": -1.249}, "minus_measured": {"formation energy": 0.113}, "volume_above_measured_percent": 0.1}, {"method": "revTPSS", "program": "VASP 6.6.1", "notes": ["In our tests this functional took one or more elements, which it isn't run on, to energies that seem too low by over 0.1 eV per atom. A compound could do the same."], "values": {"formation energy": -1.104}, "minus_measured": {"formation energy": 0.258}, "volume_above_measured_percent": 3.4}, {"method": "r²SCAN", "program": "our DFT code", "values": {"formation energy": -1.209, "cohesive energy": 4.06}, "minus_measured": {"formation energy": 0.153, "cohesive energy": 0.0}, "volume_above_measured_percent": 1.4, "vCPU_hours": 0.29, "longest_run": "Our DFT code, r²SCAN single point with band energies (28 atoms, 45 k-points, bands at 4 k-points): 22 s on 4 vCPUs (AMD EPYC)", "notes_on_the_results": {"notes": ["Its formation energy is from black As (space group Cmce, not its usual form) and O₂ molecules."]}}, {"method": "r²SCAN", "program": "VASP 6.6.1", "values": {"formation energy": -1.194, "cohesive energy": 4.01}, "minus_measured": {"formation energy": 0.168, "cohesive energy": -0.05}, "volume_above_measured_percent": 1.6, "notes_on_the_results": {"notes": ["Its formation energy is from black As (space group Cmce, not its usual form) and O₂ molecules."]}}, {"method": "r²SCAN+D3", "program": "our DFT code", "values": {"formation energy": -1.237}, "minus_measured": {"formation energy": 0.125}, "volume_above_measured_percent": 0.2, "vCPU_hours": 0.31, "longest_run": "Our DFT code, r²SCAN+D3 single point with band energies (28 atoms, 45 k-points, bands at 12 k-points): 38 s on 4 vCPUs (AMD EPYC)"}, {"method": "r²SCAN+D4", "program": "our DFT code", "values": {"formation energy": -1.253}, "minus_measured": {"formation energy": 0.109}, "volume_above_measured_percent": 0.2, "vCPU_hours": 0.22, "longest_run": "Our DFT code, r²SCAN+D4 single point with band energies (28 atoms, 45 k-points, bands at 12 k-points): 40 s on 4 vCPUs (AMD EPYC)"}, {"method": "r²SCAN+rVV10", "program": "our DFT code", "values": {"formation energy": -1.265, "cohesive energy": 4.17}, "minus_measured": {"formation energy": 0.097, "cohesive energy": 0.11}, "volume_above_measured_percent": 0.0, "vCPU_hours": 0.24, "longest_run": "Our DFT code, r²SCAN+rVV10 single point (28 atoms, 45 k-points, spin-polarised): 14 s on 16 vCPUs (AMD EPYC)"}, {"method": "SCAN", "program": "VASP 6.6.1", "values": {"formation energy": -1.208}, "minus_measured": {"formation energy": 0.154}, "volume_above_measured_percent": 0.7}], "hybrid functionals": [{"method": "B3LYP", "program": "our DFT code", "values": {"formation energy": -1.062}, "minus_measured": {"formation energy": 0.3}, "volume_above_measured_percent": 4.7, "vCPU_hours": 1.7, "longest_run": "Our DFT code, B3LYP relaxation (28 atoms, 16 k-points, 8 steps): 4.8 min on 16 vCPUs (Intel Xeon)"}, {"method": "HSE06", "program": "our DFT code", "values": {"formation energy": -1.125}, "minus_measured": {"formation energy": 0.237}, "volume_above_measured_percent": 1.5, "vCPU_hours": 1.8, "longest_run": "Our DFT code, HSE06 relaxation (28 atoms, 16 k-points, 8 steps): 5.0 min on 16 vCPUs (Intel Xeon)", "notes_on_the_results": {"notes": ["Its relaxed structure has space group P4_12_12, to within 0.1 Å."]}}, {"method": "HSE06", "program": "VASP 6.6.1", "values": {"formation energy": -1.142}, "minus_measured": {"formation energy": 0.22}, "volume_above_measured_percent": 1.0}, {"method": "HSE06+D3", "program": "our DFT code", "values": {"formation energy": -1.158}, "minus_measured": {"formation energy": 0.204}, "volume_above_measured_percent": -0.9, "vCPU_hours": 0.73, "longest_run": "Our DFT code, HSE06+D3 relaxation (28 atoms, 16 k-points, 6 steps): 51 s on 16 vCPUs (AMD EPYC)"}, {"method": "HSEsol", "program": "our DFT code", "values": {"formation energy": -1.226}, "minus_measured": {"formation energy": 0.136}, "volume_above_measured_percent": -0.8, "vCPU_hours": 4.9, "longest_run": "Our DFT code, HSEsol relaxation (28 atoms, 16 k-points, 6 steps): 16 min on 16 vCPUs (Intel Xeon)"}, {"method": "PBE0", "program": "our DFT code", "values": {"formation energy": -1.127}, "minus_measured": {"formation energy": 0.235}, "volume_above_measured_percent": 1.5, "vCPU_hours": 1.8, "longest_run": "Our DFT code, PBE0 relaxation (28 atoms, 16 k-points, 7 steps): 4.3 min on 16 vCPUs (Intel Xeon)"}, {"method": "r²SCAN0", "program": "our DFT code", "values": {"formation energy": -1.23}, "minus_measured": {"formation energy": 0.132}, "volume_above_measured_percent": -1.0, "vCPU_hours": 0.67, "longest_run": "Our DFT code, r²SCAN0 relaxation (28 atoms, 16 k-points, 6 steps): 52 s on 16 vCPUs (AMD EPYC)"}, {"method": "r²SCANh", "program": "our DFT code", "values": {"formation energy": -1.215}, "minus_measured": {"formation energy": 0.147}, "volume_above_measured_percent": 0.3, "vCPU_hours": 0.76, "longest_run": "Our DFT code, r²SCANh relaxation (28 atoms, 16 k-points, 6 steps): 47 s on 16 vCPUs (AMD EPYC)"}], "the RPA": [{"method": "RPA", "program": "VASP 6.6.1", "structure_from": "r²SCAN", "qualified_as": {"formation energy": "from grey As"}, "uncertainty_of_the_calculation": {"formation energy": 0.03, "cohesive energy": 0.05}, "notes": ["The RPA's orbitals, r²SCAN's and not PBEsol's, were chosen here partly because they matched measured energies and volumes slightly better, in tests that may have included this crystal."], "values": {"formation energy": -1.34, "cohesive energy": 3.9}, "minus_measured": {"formation energy": 0.02, "cohesive energy": -0.16}, "notes_on_the_results": {"notes": ["This run leaves out the correlation of the outer core of As, which matters in bonds to O or F, and its stated errors have no allowance for that. In our tests on compounds of As(V), VASP's RPA bound them 0.3 to 0.7 eV for each As more strongly than a second program, or than its own runs with that core, and As(III) wasn't tested."]}}], "quantum Monte Carlo and coupled clusters": [{"method": "diffusion Monte Carlo", "program": "QMCPACK 4.4.0; Quantum ESPRESSO 7.5", "structure_from": "r²SCAN", "uncertainty_of_the_calculation": {"cohesive energy": 0.08}, "values": {"cohesive energy": 4.14}, "minus_measured": {"cohesive energy": 0.08}}]}, "without_a_value": [{"methods": ["AM05 in VASP"], "why": "It ran, and gave no value of this that we count. Its report says: Elemental O couldn't be calculated in AM05, so there is no formation energy."}, {"methods": ["r²SCAN in ABINIT"], "why": "It gave no result. The electrons did not reach self-consistency."}, {"methods": ["r²SCAN-L in VASP"], "why": "Our set-up doesn't run it."}, {"methods": ["OFR2 in VASP"], "why": "Our set-up doesn't run it."}, {"methods": ["AFQMC on cohesion, on r²SCAN in our DFT code"], "why": "Our set-up doesn't run it: Its cell has over 96 electrons to be walked, which is too many for the memory that a run is given here, in the larger basis that a cohesive energy needs."}], "notes_on_the_results": {"notes_on_several_methods": [{"methods": ["BLYP", "PBE", "PBEsol in our DFT code", "revPBE", "RPBE", "B3LYP", "HSE06 in VASP 6.6.1"], "note": "Its relaxed structure has space group P4_12_12."}]}}